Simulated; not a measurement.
{"formula": "MnSn2", "space_group": "I4/mcm", "property": "magnetic order and moments", "units": {"spin moment of Mn": "μB"}, "notes": ["A real order can be non-collinear, or repeat over a longer distance than any of the few arrangements that are calculated.", "An ordered moment that is measured by neutrons includes the orbital part, and in an antiferromagnet is lowered by zero-point fluctuations of the spins, while a calculated one is the spin within a sphere.", "An atom's calculated moment is the spin within a sphere whose radius is about 0.4 of its shortest bond. That isn't what is measured: in an ionic crystal it leaves out part of the ion's spin, a tenth in one test. So no difference from a measured moment is worked out.", "A calculated order is given here only by its sort, so an antiferromagnetic one may have another pattern than the measured one.", "The measured volume is a single paper's, mostly at room temperature, and other papers' can differ from it by 1 or 2%.", "A ground state's magnetic order is among collinear orders.", "A ground state's spin moment of Mn is of the spin within an atomic sphere.", "A hybrid's magnetic order is among a few collinear orders from r²SCAN's search.", "The starting structure is a measured one from the Crystallography Open Database, with 6 atoms in the primitive cell.", "Each ground state has the lowest of a few collinear magnetic orders, which needn't be the real crystal's.", "A method without structure_from relaxed the crystal itself. Its time sums all of its runs on this crystal, with any search of magnetic orders. A method with structure_from starts from that ground state, whose runs its time leaves out, and so does one with relaxed_again_from, which then relaxes the crystal by its own method. Runs on elements and free atoms, which many crystals share, are mostly left out too. Machines differ, so like runs' times can differ severalfold. K-points are counted before symmetry."], "measured": [{"quantity": "magnetic order", "value": "antiferromagnetic", "conditions": "by magnetic and transport measurements", "source": "Yang et al., Physical Chemistry Chemical Physics, 2022"}, {"quantity": "ordered moment of Mn", "value": 2.33, "source": "quoted by Perry, thesis, 2006"}], "calculated": {"the local density approximation": [{"method": "LDA", "program": "our DFT code", "values": {"magnetic order": "ferromagnetic", "spin moment of Mn": 1.94}, "volume_above_measured_percent": -9.5, "vCPU_hours": 0.91, "longest_run": "Our DFT code, LDA single point with band energies (6 atoms, 768 k-points, bands at 216 k-points, spin-polarised): 35 s on 4 vCPUs (AMD EPYC)"}], "GGAs": [{"method": "AM05", "program": "VASP 6.6.1", "qualified_as": {"magnetic order": "undecided"}, "values": {"magnetic order": "ferromagnetic", "spin moment of Mn": 2.19}, "volume_above_measured_percent": -6.5}, {"method": "BLYP", "program": "our DFT code", "values": {"magnetic order": "antiferromagnetic", "spin moment of Mn": 3.11}, "volume_above_measured_percent": 12.3, "vCPU_hours": 0.91, "longest_run": "Our DFT code, BLYP single point with band energies (24 atoms, 192 k-points, bands at 63 k-points, spin-polarised): 73 s on 16 vCPUs (Intel Xeon)"}, {"method": "PBE", "program": "VASP 6.6.1", "values": {"magnetic order": "antiferromagnetic", "spin moment of Mn": 2.68}, "volume_above_measured_percent": 1.0}, {"method": "PBE", "program": "our DFT code", "values": {"magnetic order": "antiferromagnetic", "spin moment of Mn": 2.69}, "volume_above_measured_percent": 0.9, "vCPU_hours": 0.97, "longest_run": "Our DFT code, PBE relaxation (12 atoms, 180 k-points, spin-polarised, 7 steps): 62 s on 16 vCPUs (Intel Xeon)"}, {"method": "PBEsol", "program": "our DFT code", "qualified_as": {"magnetic order": "undecided"}, "values": {"magnetic order": "antiferromagnetic", "spin moment of Mn": 2.27}, "volume_above_measured_percent": -5.6, "vCPU_hours": 1.1, "longest_run": "Our DFT code, PBEsol single point with band energies (24 atoms, 192 k-points, bands at 108 k-points, spin-polarised): 44 s on 16 vCPUs (AMD EPYC)"}, {"method": "PBEsol", "program": "VASP 6.6.1", "qualified_as": {"magnetic order": "undecided"}, "values": {"magnetic order": "ferromagnetic", "spin moment of Mn": 2.21}, "volume_above_measured_percent": -6.0}, {"method": "revPBE", "program": "our DFT code", "values": {"magnetic order": "antiferromagnetic", "spin moment of Mn": 2.88}, "volume_above_measured_percent": 4.1, "vCPU_hours": 0.61, "longest_run": "Our DFT code, revPBE single point with band energies (12 atoms, 384 k-points, bands at 154 k-points, spin-polarised): 40 s on 16 vCPUs (Intel Xeon)"}, {"method": "RPBE", "program": "our DFT code", "values": {"magnetic order": "antiferromagnetic", "spin moment of Mn": 2.95}, "volume_above_measured_percent": 5.4, "vCPU_hours": 0.63, "longest_run": "Our DFT code, RPBE single point (12 atoms, 128 k-points, spin-polarised, light settings): 25 s on 4 vCPUs (AMD EPYC)"}], "GGAs with dispersion forces": [{"method": "BEEF-vdW", "program": "VASP 6.6.1", "values": {"magnetic order": "antiferromagnetic", "spin moment of Mn": 3.13}, "volume_above_measured_percent": 6.0}, {"method": "optB86b-vdW", "program": "VASP 6.6.1", "values": {"magnetic order": "antiferromagnetic", "spin moment of Mn": 2.58}, "volume_above_measured_percent": -1.9}, {"method": "optB88-vdW", "program": "VASP 6.6.1", "values": {"magnetic order": "antiferromagnetic", "spin moment of Mn": 2.69}, "volume_above_measured_percent": 1.1}, {"method": "PBE+D3", "program": "our DFT code", "values": {"magnetic order": "antiferromagnetic", "spin moment of Mn": 2.36}, "volume_above_measured_percent": -4.3, "vCPU_hours": 1.3, "longest_run": "Our DFT code, PBE+D3 single point with band energies (24 atoms, 192 k-points, bands at 102 k-points, spin-polarised): 81 s on 16 vCPUs (Intel Xeon)"}, {"method": "rev-vdW-DF2", "program": "VASP 6.6.1", "values": {"magnetic order": "antiferromagnetic", "spin moment of Mn": 2.57}, "volume_above_measured_percent": -1.4}, {"method": "revPBE+D3", "program": "our DFT code", "values": {"magnetic order": "antiferromagnetic", "spin moment of Mn": 2.35}, "volume_above_measured_percent": -5.5, "vCPU_hours": 1.2, "longest_run": "Our DFT code, revPBE+D3 single point with band energies (24 atoms, 192 k-points, bands at 112 k-points, spin-polarised): 42 s on 16 vCPUs (AMD EPYC)"}, {"method": "rVV10", "program": "VASP 6.6.1", "qualified_as": {"magnetic order": "undecided"}, "values": {"magnetic order": "antiferromagnetic", "spin moment of Mn": 2.46}, "volume_above_measured_percent": 2.2}, {"method": "vdW-DF-cx", "program": "VASP 6.6.1", "qualified_as": {"magnetic order": "undecided"}, "values": {"magnetic order": "ferromagnetic", "spin moment of Mn": 2.29}, "volume_above_measured_percent": -4.9}, {"method": "vdW-DF2", "program": "VASP 6.6.1", "values": {"magnetic order": "antiferromagnetic", "spin moment of Mn": 3.22}, "volume_above_measured_percent": 19.4, "notes_on_the_results": {"notes": ["Its relaxed structure has space group P4/mbm."]}}, {"method": "vdW-DF3-opt2", "program": "VASP 6.6.1", "qualified_as": {"magnetic order": "undecided"}, "values": {"magnetic order": "antiferromagnetic", "spin moment of Mn": 2.41}, "volume_above_measured_percent": -2.6}], "meta-GGAs": [{"method": "LAK", "program": "VASP 6.6.1", "values": {"magnetic order": "antiferromagnetic", "spin moment of Mn": 4.04}, "volume_above_measured_percent": 22.3, "notes_on_the_results": {"notes": ["Its relaxed structure has space group P4/mbm."]}}, {"method": "MS2", "program": "VASP 6.6.1", "notes": ["In our tests on magnetic metals, MS2's runs in VASP on one structure settled in states up to 0.17 eV per atom apart."], "values": {"magnetic order": "antiferromagnetic", "spin moment of Mn": 2.84}, "volume_above_measured_percent": 0.2}, {"method": "r²SCAN", "program": "our DFT code", "notes": ["In our tests r²SCAN made most magnetic metals' net moments too large, a few by over half. A weak moment can be several times too large, and even a large one may not be real."], "values": {"magnetic order": "antiferromagnetic", "spin moment of Mn": 3.58}, "volume_above_measured_percent": 5.7, "vCPU_hours": 2.2, "longest_run": "Our DFT code, r²SCAN single point with band energies (24 atoms, 192 k-points, bands at 66 k-points, spin-polarised): 67 s on 16 vCPUs (Intel Xeon)"}, {"method": "r²SCAN", "program": "VASP 6.6.1", "notes": ["In our tests r²SCAN made most magnetic metals' net moments too large, a few by over half. A weak moment can be several times too large, and even a large one may not be real."], "values": {"magnetic order": "antiferromagnetic", "spin moment of Mn": 3.62}, "volume_above_measured_percent": 6.4}, {"method": "r²SCAN", "program": "ABINIT 10.8.3", "notes": ["In our tests r²SCAN made most magnetic metals' net moments too large, a few by over half. A weak moment can be several times too large, and even a large one may not be real."], "values": {"magnetic order": "antiferromagnetic", "spin moment of Mn": 3.71}, "volume_above_measured_percent": 8.5}, {"method": "r²SCAN+D3", "program": "our DFT code", "notes": ["In our tests, without D3, r²SCAN made most magnetic metals' net moments too large, a few by over half. A weak moment can be several times too large, and even a large one may not be real."], "values": {"magnetic order": "antiferromagnetic", "spin moment of Mn": 3.5}, "volume_above_measured_percent": 3.1, "vCPU_hours": 1.6, "longest_run": "Our DFT code, r²SCAN+D3 single point with band energies (24 atoms, 192 k-points, bands at 66 k-points, spin-polarised): 64 s on 16 vCPUs (Intel Xeon)"}, {"method": "r²SCAN+D4", "program": "our DFT code", "notes": ["In our tests, without D4, r²SCAN made most magnetic metals' net moments too large, a few by over half. A weak moment can be several times too large, and even a large one may not be real."], "values": {"magnetic order": "antiferromagnetic", "spin moment of Mn": 3.52}, "volume_above_measured_percent": 3.9, "vCPU_hours": 1.4, "longest_run": "Our DFT code, r²SCAN+D4 relaxation (12 atoms, 384 k-points, spin-polarised, 4 steps): 58 s on 16 vCPUs (Intel Xeon)"}, {"method": "r²SCAN+rVV10", "program": "our DFT code", "notes": ["In our tests, without rVV10, r²SCAN made most magnetic metals' net moments too large, a few by over half. A weak moment can be several times too large, and even a large one may not be real."], "values": {"magnetic order": "antiferromagnetic", "spin moment of Mn": 3.51}, "volume_above_measured_percent": 3.5, "vCPU_hours": 1.5, "longest_run": "Our DFT code, r²SCAN+rVV10 relaxation (24 atoms, 96 k-points, spin-polarised, 5 steps): 67 s on 16 vCPUs (Intel Xeon)"}, {"method": "SCAN", "program": "VASP 6.6.1", "qualified_as": {"magnetic order": "its energy against the other sort of order wasn't established"}, "values": {"magnetic order": "antiferromagnetic", "spin moment of Mn": 3.54}, "volume_above_measured_percent": 4.2}], "hybrid functionals": [{"method": "B3LYP", "program": "our DFT code", "qualified_as": {"magnetic order": "undecided"}, "notes": ["In a magnetic alloy or element, B3LYP has several states of the d orbitals, and one of lower symmetry may lie below this one. In our tests in HSE06 one did in four of eight such metals, by 0.04 to 0.21 eV per atom. Opposed spins can themselves lower the symmetry and reach such a state, so the difference between the two orders may be off by as much."], "values": {"magnetic order": "antiferromagnetic", "spin moment of Mn": 4.06}, "volume_above_measured_percent": 23.3, "vCPU_hours": 42, "longest_run": "Our DFT code, B3LYP relaxation (24 atoms, 16 k-points, spin-polarised, 14 steps): 43 min on 32 vCPUs (AMD EPYC)", "notes_on_the_results": {"notes": ["Its relaxed structure has space group P4/mbm."]}}, {"method": "HSE06", "program": "our DFT code", "qualified_as": {"magnetic order": "undecided"}, "notes": ["In a magnetic alloy or element, HSE06 has several states of the d orbitals, and one of lower symmetry may lie below this one. In our tests in HSE06 one did in four of eight such metals, by 0.04 to 0.21 eV per atom. Opposed spins can themselves lower the symmetry and reach such a state, so the difference between the two orders may be off by as much."], "values": {"magnetic order": "ferromagnetic", "spin moment of Mn": 4.13}, "volume_above_measured_percent": 11.9, "vCPU_hours": 19, "longest_run": "Our DFT code, HSE06 relaxation (24 atoms, 16 k-points, spin-polarised, 8 steps): 22 min on 32 vCPUs (AMD EPYC)"}, {"method": "HSE06+D3", "program": "our DFT code", "qualified_as": {"magnetic order": "undecided"}, "notes": ["In a magnetic alloy or element, HSE06+D3 has several states of the d orbitals, and one of lower symmetry may lie below this one. In our tests in HSE06 one did in four of eight such metals, by 0.04 to 0.21 eV per atom. Opposed spins can themselves lower the symmetry and reach such a state, so the difference between the two orders may be off by as much."], "values": {"magnetic order": "antiferromagnetic", "spin moment of Mn": 3.89}, "volume_above_measured_percent": 3.5, "vCPU_hours": 11, "longest_run": "Our DFT code, HSE06+D3 relaxation (24 atoms, 16 k-points, spin-polarised, 4 steps): 9.7 min on 32 vCPUs (Intel Xeon)"}, {"method": "HSEsol", "program": "our DFT code", "qualified_as": {"magnetic order": "undecided"}, "notes": ["In a magnetic alloy or element, HSEsol has several states of the d orbitals, and one of lower symmetry may lie below this one. In our tests in HSE06 one did in four of eight such metals, by 0.04 to 0.21 eV per atom. Opposed spins can themselves lower the symmetry and reach such a state, so the difference between the two orders may be off by as much."], "values": {"magnetic order": "ferromagnetic", "spin moment of Mn": 4.04}, "volume_above_measured_percent": 7.7, "vCPU_hours": 12, "longest_run": "Our DFT code, HSEsol relaxation (24 atoms, 16 k-points, spin-polarised, 4 steps): 12 min on 32 vCPUs (AMD EPYC)"}, {"method": "PBE0", "program": "our DFT code", "qualified_as": {"magnetic order": "undecided"}, "notes": ["In a magnetic alloy or element, PBE0 has several states of the d orbitals, and one of lower symmetry may lie below this one. In our tests in HSE06 one did in four of eight such metals, by 0.04 to 0.21 eV per atom. Opposed spins can themselves lower the symmetry and reach such a state, so the difference between the two orders may be off by as much."], "values": {"magnetic order": "ferromagnetic", "spin moment of Mn": 4.12}, "volume_above_measured_percent": 11.6, "vCPU_hours": 22, "longest_run": "Our DFT code, PBE0 single point (24 atoms, 16 k-points, spin-polarised): 14 min on 32 vCPUs (AMD EPYC)"}, {"method": "r²SCAN0", "program": "our DFT code", "qualified_as": {"magnetic order": "undecided"}, "notes": ["In a magnetic alloy or element, r²SCAN0 has several states of the d orbitals, and one of lower symmetry may lie below this one. In our tests in HSE06 one did in four of eight such metals, by 0.04 to 0.21 eV per atom. Opposed spins can themselves lower the symmetry and reach such a state, so the difference between the two orders may be off by as much."], "values": {"magnetic order": "ferromagnetic", "spin moment of Mn": 4.24}, "volume_above_measured_percent": 11.9, "vCPU_hours": 20, "longest_run": "Our DFT code, r²SCAN0 relaxation (24 atoms, 16 k-points, spin-polarised, 5 steps): 17 min on 32 vCPUs (Intel Xeon)"}, {"method": "r²SCANh", "program": "our DFT code", "qualified_as": {"magnetic order": "undecided"}, "notes": ["In a magnetic alloy or element, r²SCANh has several states of the d orbitals, and one of lower symmetry may lie below this one. In our tests in HSE06 one did in four of eight such metals, by 0.04 to 0.21 eV per atom. Opposed spins can themselves lower the symmetry and reach such a state, so the difference between the two orders may be off by as much."], "values": {"magnetic order": "antiferromagnetic", "spin moment of Mn": 3.89}, "volume_above_measured_percent": 8.1, "vCPU_hours": 26, "longest_run": "Our DFT code, r²SCANh relaxation (24 atoms, 16 k-points, spin-polarised, 5 steps): 22 min on 32 vCPUs (AMD EPYC)"}]}, "without_a_value": [{"methods": ["PBE+U in our DFT code"], "why": "Our set-up doesn't run it: PBE+U's Hubbard U and elements' energies were fitted to oxides, and don't hold in an alloy."}, {"methods": ["revTPSS in VASP"], "why": "Our set-up doesn't run it."}, {"methods": ["r²SCAN-L in VASP"], "why": "Our set-up doesn't run it."}, {"methods": ["OFR2 in VASP"], "why": "It gave no result. The electrons did not reach self-consistency."}]}